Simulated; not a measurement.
{"formula": "Sc", "space_group": "P6_3/mmc", "property": "thermal expansion", "units": {"linear thermal expansion": "10⁻⁶/K"}, "notes": ["The starting structure is a measured one from the Crystallography Open Database, with 2 atoms in the primitive cell.", "Each ground state has the lowest of a few collinear magnetic orders, which needn't be the real crystal's.", "A method without structure_from relaxed the crystal itself. Its time sums all of its runs on this crystal, with any search of magnetic orders. A method with structure_from starts from that ground state, whose runs its time leaves out, and so does one with relaxed_again_from, which then relaxes the crystal by its own method. Runs on elements and free atoms, which many crystals share, are mostly left out too. Machines differ, so like runs' times can differ severalfold. K-points are counted before symmetry."], "measured": [{"quantity": "linear thermal expansion", "value": 10.2, "conditions": "at room temperature, on a polycrystal", "source": "quoted by Wikipedia"}], "calculated": {"learned potentials": [{"method": "PET-OMat, quasi-harmonic to first order, on a structure that the potential relaxed and DFT didn't, at 300 K", "program": "the learned potential PET-OMat", "relaxed_again_from": "r²SCAN", "calculation": "quasi-harmonic phonons in a learned potential", "qualified_as": {"linear thermal expansion": "a mean over directions"}, "notes": ["The axes are those of its cell in P6_3/mmc, with a = 3.33 and c = 5.14 Å. The values along them are very unsure: the length of our pulls alone can part two equivalent directions by 10 × 10⁻⁶/K, as it did when hcp Zr was treated as orthorhombic. It leaves out electrons, spins, defects, melting and other changes of phase, and any anharmonicity beyond the modes' shift with strain.", "This first-order formula was chosen here over the full quasi-harmonic one because it matched measured expansions better, and this crystal may have been among those compared."], "values": {"linear thermal expansion": 10.3}, "minus_measured": {"linear thermal expansion": 0.1}, "vCPU_hours": 0.031, "longest_run": "The learned potential PET-OMat, relaxation, and quasi-harmonic phonons in supercells (2-atom unit cell): 19 s on 4 vCPUs (AMD EPYC)"}], "GGAs": [{"method": "PBEsol, quasi-harmonic to first order, at 300 K, on the crystal relaxed again in that", "program": "The DFT code; the learned potential PET-OMAD; the learned potential PET-MAD; the learned potential PET-OMat", "relaxed_again_from": "r²SCAN", "calculation": "quasi-harmonic phonons", "qualified_as": {"linear thermal expansion": "a mean over directions"}, "notes": ["Learned potentials only chose its wavevectors and screened its stability.", "This first-order formula was chosen here over the full quasi-harmonic one because it matched measured expansions better, and this crystal may have been among those compared."], "values": {"linear thermal expansion": 9.13}, "minus_measured": {"linear thermal expansion": -1.07}, "vCPU_hours": 0.44, "longest_run": "PBEsol single point (8 atoms, 168 k-points, 526 eV cutoff): 27 s on 4 vCPUs (Intel Xeon)", "notes_on_the_results": {"notes": ["In our test the first-order coefficient in plain PBEsol was 12% too low for Ti, and 14% for Cu."]}}], "meta-GGAs": [{"method": "r²SCAN, quasi-harmonic to first order, at 300 K", "program": "The DFT code; the learned potential PET-OMat", "structure_from": "r²SCAN", "calculation": "quasi-harmonic phonons", "magnetic_order_of_its_ground_state": "ferromagnetic", "qualified_as": {"linear thermal expansion": "a mean over directions"}, "notes": ["Learned potentials only chose its wavevectors and screened its stability.", "In our test the first-order coefficient in plain r²SCAN was 15% too low for Ti, and 11% for Cu.", "This first-order formula was chosen here over the full quasi-harmonic one because it matched measured expansions better, and this crystal may have been among those compared."], "values": {"linear thermal expansion": 9.87}, "minus_measured": {"linear thermal expansion": -0.33}, "vCPU_hours": 2.4, "longest_run": "r²SCAN single point (8 atoms, 160 k-points, spin-polarised): 55 s on 16 vCPUs (Intel Xeon)"}]}, "without_a_value": [{"methods": ["quasi-harmonic phonons in a learned potential (potential: PET-MAD), on r²SCAN"], "why": "Our set-up doesn't run it: PET-MAD learned from calculations without spin."}, {"methods": ["quasi-harmonic phonons in a learned potential (potential: PET-OMAD), on r²SCAN"], "why": "Our set-up doesn't run it: PET-OMAD learned from calculations without spin."}]}